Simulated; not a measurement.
{"formula": "AlI3", "space_group": "P2_1/c", "property": "cell", "units": {"volume": "Å³ per atom", "a": "Å", "b": "Å", "c": "Å", "β": "degrees"}, "notes": ["The measured volume is a single paper's, mostly at room temperature, and other papers' can differ from it by 1 or 2%.", "A calculated cell leaves out zero-point and thermal expansion, unless its method names them.", "The starting structure is a measured one from the Crystallography Open Database, with 16 atoms in the primitive cell.", "The measured cell has been carried to the calculated one's setting, which needn't be its paper's.", "A method without structure_from relaxed the crystal itself. Its time sums all of its runs on this crystal, with any search of magnetic orders. A method with structure_from starts from that ground state, whose runs its time leaves out, and so does one with relaxed_again_from, which then relaxes the crystal by its own method. Runs on elements and free atoms, which many crystals share, are mostly left out too. Machines differ, so like runs' times can differ severalfold. K-points are counted before symmetry."], "caution": "Some of these results are doubtful; see the notes after them.", "measured": [{"quantity": "volume", "value": 41.17, "conditions": "at an unlisted temperature", "source": "Zeitschrift für Kristallographie 219, 88, 2004; COD 8104000"}, {"quantity": "a", "value": 9.591, "conditions": "at an unlisted temperature", "source": "Zeitschrift für Kristallographie 219, 88, 2004; COD 8104000"}, {"quantity": "b", "value": 6.069, "conditions": "at an unlisted temperature", "source": "Zeitschrift für Kristallographie 219, 88, 2004; COD 8104000"}, {"quantity": "c", "value": 11.902, "conditions": "at an unlisted temperature", "source": "Zeitschrift für Kristallographie 219, 88, 2004; COD 8104000"}, {"quantity": "β", "value": 108.05, "conditions": "at an unlisted temperature", "source": "Zeitschrift für Kristallographie 219, 88, 2004; COD 8104000"}], "calculated": {"learned potentials": [{"method": "MACE-MPA-0 (a learned potential that was trained on PBE), at its own relaxed structure and not DFT's", "program": "UPET 0.3.1; MACE 0.3.16; ASE 3.30", "calculation": "a look by learned potentials", "notes": ["If its parts are held together only weakly, the volume can be far off, since the energy then changes little with the gaps between them and no potential has dispersion."], "values": {"volume": 48.43}, "minus_measured": {"volume": 7.26}, "vCPU_hours": 0.46, "longest_run": "The learned potentials MACE-MPA-0, PET-MAD, PET-OMat and PET-OMATPES, relaxation in each (36 atoms): 82 s on 4 vCPUs (AMD EPYC)", "time_is_shared_with": ["PET-MAD", "PET-OMat"]}, {"method": "PET-MAD (a learned potential that was trained on r²SCAN), at its own relaxed structure and not DFT's", "program": "UPET 0.3.1; MACE 0.3.16; ASE 3.30", "calculation": "a look by learned potentials", "notes": ["If its parts are held together only weakly, the volume can be far off, since the energy then changes little with the gaps between them and no potential has dispersion."], "values": {"volume": 43.92}, "minus_measured": {"volume": 2.75}, "vCPU_hours": 0.46, "longest_run": "The learned potentials MACE-MPA-0, PET-MAD, PET-OMat and PET-OMATPES, relaxation in each (36 atoms): 82 s on 4 vCPUs (AMD EPYC)", "time_is_shared_with": ["PET-OMat", "MACE-MPA-0"]}, {"method": "PET-OMat (a learned potential that was trained on PBE), at its own relaxed structure and not DFT's", "program": "UPET 0.3.1; MACE 0.3.16; ASE 3.30", "calculation": "a look by learned potentials", "notes": ["If its parts are held together only weakly, the volume can be far off, since the energy then changes little with the gaps between them and no potential has dispersion."], "values": {"volume": 54.83}, "minus_measured": {"volume": 13.66}, "vCPU_hours": 0.46, "longest_run": "The learned potentials MACE-MPA-0, PET-MAD, PET-OMat and PET-OMATPES, relaxation in each (36 atoms): 82 s on 4 vCPUs (AMD EPYC)", "time_is_shared_with": ["PET-MAD", "MACE-MPA-0"]}], "the local density approximation": [{"method": "LDA", "program": "our DFT code", "values": {"volume": 37.3, "a": 9.314, "b": 5.84, "c": 11.52, "β": 107.77}, "minus_measured": {"volume": -3.87, "a": -0.277, "b": -0.229, "c": -0.382, "β": -0.28}, "volume_above_measured_percent": -9.4, "vCPU_hours": 0.16, "longest_run": "Our DFT code, LDA relaxation (16 atoms, 18 k-points, 7 steps): 25 s on 4 vCPUs (AMD EPYC)"}], "GGAs": [{"method": "AM05", "program": "VASP 6.6.1", "caution": "Some of these results are doubtful; see the notes after them.", "values": {"volume": 262.23}, "minus_measured": {"volume": 221.06}, "volume_above_measured_percent": 537.0}, {"method": "BLYP", "program": "our DFT code", "caution": "Some of these results are doubtful; see the notes after them.", "values": {"volume": 205.26}, "minus_measured": {"volume": 164.09}, "volume_above_measured_percent": 398.6, "vCPU_hours": 0.69, "longest_run": "Our DFT code, BLYP relaxation (16 atoms, 18 k-points, 26 steps): 5.5 min on 4 vCPUs (AMD EPYC)"}, {"method": "PBE", "program": "VASP 6.6.1", "caution": "Some of these results are doubtful; see the notes after them.", "values": {"volume": 54.93, "a": 10.356, "b": 6.943, "c": 12.889, "β": 108.5}, "minus_measured": {"volume": 13.76, "a": 0.765, "b": 0.874, "c": 0.987, "β": 0.45}, "volume_above_measured_percent": 33.4}, {"method": "PBE", "program": "our DFT code", "caution": "Some of these results are doubtful; see the notes after them.", "values": {"volume": 54.77, "a": 10.349, "b": 6.942, "c": 12.869, "β": 108.59}, "minus_measured": {"volume": 13.6, "a": 0.758, "b": 0.873, "c": 0.967, "β": 0.54}, "volume_above_measured_percent": 33.0, "vCPU_hours": 0.26, "longest_run": "Our DFT code, PBE relaxation (16 atoms, 18 k-points, 11 steps): 48 s on 4 vCPUs (AMD EPYC)"}, {"method": "PBEsol", "program": "our DFT code", "values": {"volume": 41.76, "a": 9.626, "b": 6.143, "c": 11.87, "β": 107.82}, "minus_measured": {"volume": 0.59, "a": 0.035, "b": 0.074, "c": -0.032, "β": -0.23}, "volume_above_measured_percent": 1.4, "vCPU_hours": 0.23, "longest_run": "Our DFT code, PBEsol relaxation (16 atoms, 18 k-points, 8 steps): 29 s on 4 vCPUs (AMD EPYC)"}, {"method": "PBEsol", "program": "VASP 6.6.1", "values": {"volume": 41.87, "a": 9.634, "b": 6.141, "c": 11.895, "β": 107.84}, "minus_measured": {"volume": 0.7, "a": 0.043, "b": 0.072, "c": -0.007, "β": -0.21}, "volume_above_measured_percent": 1.7}, {"method": "revPBE", "program": "our DFT code", "caution": "Some of these results are doubtful; see the notes after them.", "values": {"volume": 87.46, "a": 11.375, "b": 8.777, "c": 14.988, "β": 110.73}, "minus_measured": {"volume": 46.29, "a": 1.784, "b": 2.708, "c": 3.086, "β": 2.68}, "volume_above_measured_percent": 112.5, "vCPU_hours": 0.41, "longest_run": "Our DFT code, revPBE relaxation (16 atoms, 18 k-points, 21 steps): 2.4 min on 4 vCPUs (AMD EPYC)"}, {"method": "RPBE", "program": "our DFT code", "caution": "Some of these results are doubtful; see the notes after them.", "values": {"volume": 72.63, "a": 11.037, "b": 7.804, "c": 14.382, "β": 110.28}, "minus_measured": {"volume": 31.46, "a": 1.446, "b": 1.735, "c": 2.48, "β": 2.23}, "volume_above_measured_percent": 76.4, "vCPU_hours": 0.28, "longest_run": "Our DFT code, RPBE relaxation (16 atoms, 18 k-points, 12 steps): 65 s on 4 vCPUs (AMD EPYC)"}], "GGAs with dispersion forces": [{"method": "BEEF-vdW", "program": "VASP 6.6.1", "values": {"volume": 49.89, "a": 10.103, "b": 6.554, "c": 12.698, "β": 108.3}, "minus_measured": {"volume": 8.72, "a": 0.512, "b": 0.485, "c": 0.796, "β": 0.25}, "volume_above_measured_percent": 21.2}, {"method": "optB86b-vdW", "program": "VASP 6.6.1", "values": {"volume": 40.57, "a": 9.565, "b": 6.012, "c": 11.863, "β": 107.9}, "minus_measured": {"volume": -0.6, "a": -0.026, "b": -0.057, "c": -0.039, "β": -0.15}, "volume_above_measured_percent": -1.5}, {"method": "optB88-vdW", "program": "VASP 6.6.1", "values": {"volume": 41.11, "a": 9.602, "b": 6.044, "c": 11.91, "β": 107.9}, "minus_measured": {"volume": -0.06, "a": 0.011, "b": -0.025, "c": 0.008, "β": -0.15}, "volume_above_measured_percent": -0.1}, {"method": "PBE+D3", "program": "our DFT code", "values": {"volume": 40.41, "a": 9.547, "b": 6.011, "c": 11.838, "β": 107.9}, "minus_measured": {"volume": -0.76, "a": -0.044, "b": -0.058, "c": -0.064, "β": -0.15}, "volume_above_measured_percent": -1.9, "vCPU_hours": 0.17, "longest_run": "Our DFT code, PBE+D3 relaxation (16 atoms, 18 k-points, 7 steps): 25 s on 4 vCPUs (AMD EPYC)"}, {"method": "rev-vdW-DF2", "program": "VASP 6.6.1", "values": {"volume": 40.74, "a": 9.582, "b": 6.02, "c": 11.873, "β": 107.88}, "minus_measured": {"volume": -0.43, "a": -0.009, "b": -0.049, "c": -0.029, "β": -0.17}, "volume_above_measured_percent": -1.0}, {"method": "revPBE+D3", "program": "our DFT code", "values": {"volume": 39.17, "a": 9.463, "b": 5.921, "c": 11.759, "β": 107.95}, "minus_measured": {"volume": -2.0, "a": -0.128, "b": -0.148, "c": -0.143, "β": -0.1}, "volume_above_measured_percent": -4.8, "vCPU_hours": 0.18, "longest_run": "Our DFT code, revPBE+D3 relaxation (16 atoms, 18 k-points, 7 steps): 24 s on 4 vCPUs (AMD EPYC)"}, {"method": "rVV10", "program": "VASP 6.6.1", "values": {"volume": 40.63, "a": 9.597, "b": 6.004, "c": 11.85, "β": 107.8}, "minus_measured": {"volume": -0.54, "a": 0.006, "b": -0.065, "c": -0.052, "β": -0.25}, "volume_above_measured_percent": -1.3}, {"method": "vdW-DF-cx", "program": "VASP 6.6.1", "values": {"volume": 40.31, "a": 9.542, "b": 6.001, "c": 11.837, "β": 107.91}, "minus_measured": {"volume": -0.86, "a": -0.049, "b": -0.068, "c": -0.065, "β": -0.14}, "volume_above_measured_percent": -2.1}, {"method": "vdW-DF2", "program": "VASP 6.6.1", "values": {"volume": 45.52, "a": 9.952, "b": 6.269, "c": 12.26, "β": 107.82}, "minus_measured": {"volume": 4.35, "a": 0.361, "b": 0.2, "c": 0.358, "β": -0.23}, "volume_above_measured_percent": 10.6}, {"method": "vdW-DF3-opt2", "program": "VASP 6.6.1", "values": {"volume": 39.81, "a": 9.517, "b": 5.963, "c": 11.792, "β": 107.88}, "minus_measured": {"volume": -1.36, "a": -0.074, "b": -0.106, "c": -0.11, "β": -0.17}, "volume_above_measured_percent": -3.3}], "meta-GGAs": [{"method": "LAK", "program": "VASP 6.6.1", "values": {"volume": 43.46, "a": 9.753, "b": 6.193, "c": 12.101, "β": 107.95}, "minus_measured": {"volume": 2.29, "a": 0.162, "b": 0.124, "c": 0.199, "β": -0.1}, "volume_above_measured_percent": 5.6}, {"method": "MS2", "program": "VASP 6.6.1", "values": {"volume": 46.89, "a": 9.952, "b": 6.433, "c": 12.319, "β": 107.98}, "minus_measured": {"volume": 5.72, "a": 0.361, "b": 0.364, "c": 0.417, "β": -0.07}, "volume_above_measured_percent": 13.9}, {"method": "revTPSS", "program": "VASP 6.6.1", "caution": "Some of these results are doubtful; see the notes after them.", "values": {"volume": 67.02, "a": 10.945, "b": 7.638, "c": 13.565, "β": 108.99}, "minus_measured": {"volume": 25.85, "a": 1.354, "b": 1.569, "c": 1.663, "β": 0.94}, "volume_above_measured_percent": 62.8}, {"method": "r²SCAN", "program": "our DFT code", "values": {"volume": 45.36, "a": 9.841, "b": 6.325, "c": 12.265, "β": 108.08}, "minus_measured": {"volume": 4.19, "a": 0.25, "b": 0.256, "c": 0.363, "β": 0.03}, "volume_above_measured_percent": 10.2, "vCPU_hours": 0.26, "longest_run": "Our DFT code, r²SCAN single point (16 atoms, 18 k-points, spin-polarised): 22 s on 4 vCPUs (AMD EPYC)"}, {"method": "r²SCAN", "program": "VASP 6.6.1", "values": {"volume": 45.36, "a": 9.841, "b": 6.325, "c": 12.267, "β": 108.1}, "minus_measured": {"volume": 4.19, "a": 0.25, "b": 0.256, "c": 0.365, "β": 0.05}, "volume_above_measured_percent": 10.2}, {"method": "r²SCAN", "program": "ABINIT 10.8.3", "values": {"volume": 45.19, "a": 9.84, "b": 6.313, "c": 12.245, "β": 108.06}, "minus_measured": {"volume": 4.02, "a": 0.249, "b": 0.244, "c": 0.343, "β": 0.01}, "volume_above_measured_percent": 9.8}, {"method": "r²SCAN+D3", "program": "our DFT code", "values": {"volume": 41.89, "a": 9.632, "b": 6.107, "c": 11.977, "β": 107.98}, "minus_measured": {"volume": 0.72, "a": 0.041, "b": 0.038, "c": 0.075, "β": -0.07}, "volume_above_measured_percent": 1.7, "vCPU_hours": 0.28, "longest_run": "Our DFT code, r²SCAN+D3 single point (16 atoms, 18 k-points, spin-polarised): 22 s on 4 vCPUs (AMD EPYC)"}, {"method": "r²SCAN+D4", "program": "our DFT code", "values": {"volume": 42.54, "a": 9.674, "b": 6.149, "c": 12.032, "β": 108}, "minus_measured": {"volume": 1.37, "a": 0.083, "b": 0.08, "c": 0.13, "β": -0.05}, "volume_above_measured_percent": 3.3, "vCPU_hours": 0.25, "longest_run": "Our DFT code, r²SCAN+D4 single point (16 atoms, 18 k-points, spin-polarised): 21 s on 4 vCPUs (AMD EPYC)"}, {"method": "r²SCAN+rVV10", "program": "our DFT code", "values": {"volume": 40.93, "a": 9.568, "b": 6.048, "c": 11.899, "β": 107.98}, "minus_measured": {"volume": -0.24, "a": -0.023, "b": -0.021, "c": -0.003, "β": -0.07}, "volume_above_measured_percent": -0.6, "vCPU_hours": 0.37, "longest_run": "Our DFT code, r²SCAN+rVV10 single point with band energies (16 atoms, 18 k-points, bands at 35 k-points): 15 s on 16 vCPUs (Intel Xeon)"}, {"method": "r²SCAN-L", "program": "VASP 6.6.1", "values": {"volume": 44.34, "a": 9.782, "b": 6.265, "c": 12.176, "β": 108.04}, "minus_measured": {"volume": 3.17, "a": 0.191, "b": 0.196, "c": 0.274, "β": -0.01}, "volume_above_measured_percent": 7.7}, {"method": "SCAN", "program": "VASP 6.6.1", "values": {"volume": 43.99, "a": 9.765, "b": 6.242, "c": 12.143, "β": 108.03}, "minus_measured": {"volume": 2.82, "a": 0.174, "b": 0.173, "c": 0.241, "β": -0.02}, "volume_above_measured_percent": 6.9}], "hybrid functionals": [{"method": "B3LYP", "program": "our DFT code", "caution": "Some of these results are doubtful; see the notes after them.", "values": {"volume": 162.48}, "minus_measured": {"volume": 121.31}, "volume_above_measured_percent": 294.7, "vCPU_hours": 3.1, "longest_run": "Our DFT code, B3LYP relaxation (16 atoms, 9 k-points, 19 steps): 9.1 min on 16 vCPUs (AMD EPYC)"}, {"method": "HSE06", "program": "our DFT code", "caution": "Some of these results are doubtful; see the notes after them.", "values": {"volume": 52.26, "a": 10.219, "b": 6.756, "c": 12.759, "β": 108.33}, "minus_measured": {"volume": 11.09, "a": 0.628, "b": 0.687, "c": 0.857, "β": 0.28}, "volume_above_measured_percent": 26.9, "vCPU_hours": 1.2, "longest_run": "Our DFT code, HSE06 relaxation (16 atoms, 9 k-points, 8 steps): 88 s on 16 vCPUs (Intel Xeon)"}, {"method": "HSE06", "program": "VASP 6.6.1", "caution": "Some of these results are doubtful; see the notes after them.", "values": {"volume": 53.0, "a": 10.145, "b": 6.898, "c": 12.734, "β": 107.91}, "minus_measured": {"volume": 11.83, "a": 0.554, "b": 0.829, "c": 0.832, "β": -0.14}, "volume_above_measured_percent": 28.7}, {"method": "HSE06+D3", "program": "our DFT code", "values": {"volume": 38.72, "a": 9.423, "b": 5.902, "c": 11.709, "β": 107.95}, "minus_measured": {"volume": -2.45, "a": -0.168, "b": -0.167, "c": -0.193, "β": -0.1}, "volume_above_measured_percent": -6.0, "vCPU_hours": 0.6, "longest_run": "Our DFT code, HSE06+D3 relaxation (16 atoms, 9 k-points, 5 steps): 41 s on 16 vCPUs (AMD EPYC)"}, {"method": "HSEsol", "program": "our DFT code", "values": {"volume": 42.8, "a": 9.686, "b": 6.192, "c": 11.999, "β": 107.9}, "minus_measured": {"volume": 1.63, "a": 0.095, "b": 0.123, "c": 0.097, "β": -0.15}, "volume_above_measured_percent": 4.0, "vCPU_hours": 2.8, "longest_run": "Our DFT code, HSEsol relaxation (16 atoms, 9 k-points, 6 steps): 6.6 min on 16 vCPUs (AMD EPYC)"}, {"method": "PBE0", "program": "our DFT code", "caution": "Some of these results are doubtful; see the notes after them.", "values": {"volume": 52.49, "a": 10.232, "b": 6.772, "c": 12.776, "β": 108.43}, "minus_measured": {"volume": 11.32, "a": 0.641, "b": 0.703, "c": 0.874, "β": 0.38}, "volume_above_measured_percent": 27.5, "vCPU_hours": 1.2, "longest_run": "Our DFT code, PBE0 relaxation (16 atoms, 9 k-points, 9 steps): 91 s on 16 vCPUs (AMD EPYC)"}, {"method": "r²SCAN0", "program": "our DFT code", "values": {"volume": 45.16, "a": 9.813, "b": 6.315, "c": 12.272, "β": 108.15}, "minus_measured": {"volume": 3.99, "a": 0.222, "b": 0.246, "c": 0.37, "β": 0.1}, "volume_above_measured_percent": 9.7, "vCPU_hours": 0.8, "longest_run": "Our DFT code, r²SCAN0 relaxation (16 atoms, 9 k-points, 4 steps): 45 s on 16 vCPUs (AMD EPYC)"}, {"method": "r²SCANh", "program": "our DFT code", "values": {"volume": 45.3, "a": 9.827, "b": 6.317, "c": 12.287, "β": 108.15}, "minus_measured": {"volume": 4.13, "a": 0.236, "b": 0.248, "c": 0.385, "β": 0.1}, "volume_above_measured_percent": 10.0, "vCPU_hours": 0.96, "longest_run": "Our DFT code, r²SCANh relaxation (16 atoms, 9 k-points, 5 steps): 89 s on 16 vCPUs (AMD EPYC)"}]}, "without_a_value": [{"methods": ["OFR2 in VASP"], "why": "It gave no result. The electrons did not reach self-consistency."}], "notes_on_the_results": {"notes_on_several_methods": [{"methods": ["AM05", "BLYP", "revPBE", "RPBE", "revTPSS", "B3LYP"], "note": "Its relaxation moved far from the starting structure, so its bonding may differ from the real crystal's."}, {"methods": ["AM05", "BLYP", "PBE", "revPBE", "RPBE", "revTPSS", "B3LYP", "HSE06", "PBE0"], "note": "Its layers, chains or molecules are all but unbound in this functional, so its volume probably depends on where the relaxation stopped."}]}}